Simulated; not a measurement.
{"formula": "NbNi3", "space_group": "Pmmn", "property": "formation and cohesive energy", "units": {"formation energy": "eV per atom", "cohesive energy": "eV per atom"}, "notes": ["A measured enthalpy of formation is usually for about 298 K, and from the elements in their standard states. It includes zero-point motion and the heat that the compound and its elements take up from 0 K, which a calculated formation energy leaves out.", "The measured volume is a single paper's, mostly at room temperature, and other papers' can differ from it by 1 or 2%.", "The starting structure is a measured one from the Crystallography Open Database, with 8 atoms in the primitive cell.", "A method without structure_from relaxed the crystal itself. Its time sums all of its runs on this crystal, with any search of magnetic orders. A method with structure_from starts from that ground state, whose runs its time leaves out, and so does one with relaxed_again_from, which then relaxes the crystal by its own method. Runs on elements and free atoms, which many crystals share, are mostly left out too. Machines differ, so like runs' times can differ severalfold. K-points are counted before symmetry."], "notes_on_several_methods": [{"methods": ["B3LYP", "HSE06", "HSE06+D3", "HSEsol", "PBE0", "r²SCAN0", "r²SCANh"], "note": "Elemental Ni's magnetic order and energy are in doubt, since its d orbitals have several states. In our tests in HSE06, a ferromagnet of lower symmetry lay 0.05 eV per atom below the cubic one that was compared."}], "measured": [{"quantity": "enthalpy of formation", "value": -0.33, "conditions": "give or take 0.049, by calorimetry, taken here to be of the form with space group Pmmn", "source": "quoted by Sun et al., arXiv:2204.11813, 2022"}, {"quantity": "cohesive energy", "value": 5.55, "conditions": "as an enthalpy, which we made from the first enthalpy of formation above and the elements' measured enthalpies of atomisation at 298 K", "source": "for the elements, McBride et al., NASA Glenn Coefficients for Calculating Thermodynamic Properties of Individual Species, 2002", "remark": "Vibrations, and the free atoms' spin–orbit coupling, usually put such a value below the cohesive energy that is calculated without them, most of all with light or with heavy elements."}], "calculated": {"learned potentials": [{"method": "MACE-MPA-0 (a learned potential that was trained on PBE), at its own relaxed structure and not DFT's", "program": "UPET 0.3.1; MACE 0.3.16; ASE 3.30", "values": {"formation energy": -0.298}, "minus_measured": {"formation energy": 0.032}, "vCPU_hours": 0.34, "longest_run": "The learned potentials MACE-MPA-0, PET-MAD, PET-OMat and PET-OMATPES, relaxation in each (10 atoms): 31 s on 4 vCPUs (Intel Xeon)", "time_is_shared_with": ["PET-OMATPES", "PET-OMat"]}, {"method": "PET-OMat (a learned potential that was trained on PBE), at its own relaxed structure and not DFT's", "program": "UPET 0.3.1; MACE 0.3.16; ASE 3.30", "values": {"formation energy": -0.292}, "minus_measured": {"formation energy": 0.038}, "vCPU_hours": 0.34, "longest_run": "The learned potentials MACE-MPA-0, PET-MAD, PET-OMat and PET-OMATPES, relaxation in each (10 atoms): 31 s on 4 vCPUs (Intel Xeon)", "time_is_shared_with": ["PET-OMATPES", "MACE-MPA-0"]}, {"method": "PET-OMATPES (a learned potential that was trained on r²SCAN), at its own relaxed structure and not DFT's", "program": "UPET 0.3.1; MACE 0.3.16; ASE 3.30", "values": {"formation energy": -0.25}, "minus_measured": {"formation energy": 0.08}, "vCPU_hours": 0.34, "longest_run": "The learned potentials MACE-MPA-0, PET-MAD, PET-OMat and PET-OMATPES, relaxation in each (10 atoms): 31 s on 4 vCPUs (Intel Xeon)", "time_is_shared_with": ["PET-OMat", "MACE-MPA-0"]}], "the local density approximation": [{"method": "LDA", "program": "our DFT code", "notes": ["Its PAW files were made for PBE, and in tests two programs' LDA formation energies typically differed by 0.01 eV per atom, and by 0.02 in oxides."], "values": {"formation energy": -0.351}, "minus_measured": {"formation energy": -0.021}, "volume_above_measured_percent": -6.1, "vCPU_hours": 0.14, "longest_run": "Our DFT code, LDA single point with band energies (8 atoms, 490 k-points, bands at 380 k-points): 38 s on 4 vCPUs (Intel Xeon)"}], "GGAs": [{"method": "AM05", "program": "VASP 6.6.1", "values": {"formation energy": -0.331}, "minus_measured": {"formation energy": -0.001}, "volume_above_measured_percent": -3.7}, {"method": "BLYP", "program": "our DFT code", "values": {"formation energy": -0.313}, "minus_measured": {"formation energy": 0.017}, "volume_above_measured_percent": 5.1, "vCPU_hours": 0.13, "longest_run": "Our DFT code, BLYP relaxation (8 atoms, 420 k-points, 6 steps): 31 s on 4 vCPUs (Intel Xeon)"}, {"method": "PBE", "program": "VASP 6.6.1", "values": {"formation energy": -0.315}, "minus_measured": {"formation energy": 0.015}, "volume_above_measured_percent": 0.7}, {"method": "PBE", "program": "our DFT code", "values": {"formation energy": -0.313}, "minus_measured": {"formation energy": 0.017}, "volume_above_measured_percent": 0.6, "vCPU_hours": 0.11, "longest_run": "Our DFT code, PBE single point (8 atoms, 864 k-points): 22 s on 4 vCPUs (Intel Xeon)"}, {"method": "PBEsol", "program": "our DFT code", "values": {"formation energy": -0.331}, "minus_measured": {"formation energy": -0.001}, "volume_above_measured_percent": -3.4, "vCPU_hours": 0.11, "longest_run": "Our DFT code, PBEsol relaxation (8 atoms, 420 k-points, 6 steps): 29 s on 4 vCPUs (Intel Xeon)"}, {"method": "PBEsol", "program": "VASP 6.6.1", "values": {"formation energy": -0.332}, "minus_measured": {"formation energy": -0.002}, "volume_above_measured_percent": -3.3}, {"method": "revPBE", "program": "our DFT code", "values": {"formation energy": -0.303}, "minus_measured": {"formation energy": 0.027}, "volume_above_measured_percent": 2.2, "vCPU_hours": 0.093, "longest_run": "Our DFT code, revPBE relaxation (8 atoms, 420 k-points, 6 steps): 26 s on 4 vCPUs (Intel Xeon)"}, {"method": "RPBE", "program": "our DFT code", "values": {"formation energy": -0.299}, "minus_measured": {"formation energy": 0.031}, "volume_above_measured_percent": 2.9, "vCPU_hours": 0.2, "longest_run": "Our DFT code, RPBE relaxation (8 atoms, 420 k-points, 6 steps): 28 s on 4 vCPUs (Intel Xeon)"}], "GGAs with dispersion forces": [{"method": "BEEF-vdW", "program": "VASP 6.6.1", "values": {"formation energy": -0.295}, "minus_measured": {"formation energy": 0.035}, "volume_above_measured_percent": 2.1}, {"method": "optB86b-vdW", "program": "VASP 6.6.1", "values": {"formation energy": -0.328}, "minus_measured": {"formation energy": 0.002}, "volume_above_measured_percent": -1.5}, {"method": "optB88-vdW", "program": "VASP 6.6.1", "values": {"formation energy": -0.327}, "minus_measured": {"formation energy": 0.003}, "volume_above_measured_percent": 0.2}, {"method": "PBE+D3", "program": "our DFT code", "values": {"formation energy": -0.327}, "minus_measured": {"formation energy": 0.003}, "volume_above_measured_percent": -2.8, "vCPU_hours": 0.12, "longest_run": "Our DFT code, PBE+D3 single point with band energies (8 atoms, 490 k-points, bands at 360 k-points): 39 s on 4 vCPUs (Intel Xeon)"}, {"method": "rev-vdW-DF2", "program": "VASP 6.6.1", "values": {"formation energy": -0.33}, "minus_measured": {"formation energy": 0.0}, "volume_above_measured_percent": -1.2}, {"method": "revPBE+D3", "program": "our DFT code", "values": {"formation energy": -0.33}, "minus_measured": {"formation energy": 0.0}, "volume_above_measured_percent": -4.3, "vCPU_hours": 0.16, "longest_run": "Our DFT code, revPBE+D3 single point with band energies (8 atoms, 490 k-points, bands at 380 k-points): 38 s on 4 vCPUs (Intel Xeon)"}, {"method": "rVV10", "program": "VASP 6.6.1", "values": {"formation energy": -0.312}, "minus_measured": {"formation energy": 0.018}, "volume_above_measured_percent": 2.4}, {"method": "vdW-DF-cx", "program": "VASP 6.6.1", "values": {"formation energy": -0.331}, "minus_measured": {"formation energy": -0.001}, "volume_above_measured_percent": -2.8}, {"method": "vdW-DF2", "program": "VASP 6.6.1", "values": {"formation energy": -0.305}, "minus_measured": {"formation energy": 0.025}, "volume_above_measured_percent": 8.0}, {"method": "vdW-DF3-opt2", "program": "VASP 6.6.1", "values": {"formation energy": -0.332}, "minus_measured": {"formation energy": -0.002}, "volume_above_measured_percent": -1.5}, {"method": "BEEF-vdW, with its ensemble's spread", "program": "VASP 6.6.1", "relaxed_again_from": "r²SCAN", "uncertainty_of_the_calculation": {"formation energy": 0.03}, "values": {"formation energy": -0.295}, "minus_measured": {"formation energy": 0.035}}], "meta-GGAs": [{"method": "LAK", "program": "VASP 6.6.1", "values": {"formation energy": -0.169}, "minus_measured": {"formation energy": 0.161}, "volume_above_measured_percent": 2.5}, {"method": "MS2", "program": "VASP 6.6.1", "values": {"formation energy": -0.262}, "minus_measured": {"formation energy": 0.068}, "volume_above_measured_percent": -3.2}, {"method": "OFR2", "program": "VASP 6.6.1", "notes": ["In our tests this functional took one or more elements, which it isn't run on, to energies that seem too low by over 0.1 eV per atom. A compound could do the same."], "values": {"formation energy": -0.318}, "minus_measured": {"formation energy": 0.012}, "volume_above_measured_percent": -3.1}, {"method": "revTPSS", "program": "VASP 6.6.1", "notes": ["In our tests this functional took one or more elements, which it isn't run on, to energies that seem too low by over 0.1 eV per atom. A compound could do the same."], "values": {"formation energy": -0.309}, "minus_measured": {"formation energy": 0.021}, "volume_above_measured_percent": -3.5}, {"method": "r²SCAN", "program": "our DFT code", "values": {"formation energy": -0.281, "cohesive energy": 5.38}, "minus_measured": {"formation energy": 0.049, "cohesive energy": -0.17}, "volume_above_measured_percent": -2.3, "vCPU_hours": 0.46, "longest_run": "Our DFT code, r²SCAN single point (8 atoms, 896 k-points): 28 s on 4 vCPUs (Intel Xeon)"}, {"method": "r²SCAN", "program": "VASP 6.6.1", "values": {"formation energy": -0.281, "cohesive energy": 5.36}, "minus_measured": {"formation energy": 0.049, "cohesive energy": -0.19}, "volume_above_measured_percent": -2.4}, {"method": "r²SCAN", "program": "ABINIT 10.8.3", "values": {"formation energy": -0.284}, "minus_measured": {"formation energy": 0.046}, "volume_above_measured_percent": -2.0}, {"method": "r²SCAN+D3", "program": "our DFT code", "values": {"formation energy": -0.289}, "minus_measured": {"formation energy": 0.041}, "volume_above_measured_percent": -3.8, "vCPU_hours": 0.47, "longest_run": "Our DFT code, r²SCAN+D3 single point (8 atoms, 336 k-points, spin-polarised, light settings): 51 s on 4 vCPUs (Intel Xeon)"}, {"method": "r²SCAN+D4", "program": "our DFT code", "values": {"formation energy": -0.277}, "minus_measured": {"formation energy": 0.053}, "volume_above_measured_percent": -3.0, "vCPU_hours": 0.45, "longest_run": "Our DFT code, r²SCAN+D4 single point (8 atoms, 896 k-points): 34 s on 4 vCPUs (Intel Xeon)"}, {"method": "r²SCAN+rVV10", "program": "our DFT code", "values": {"formation energy": -0.285, "cohesive energy": 5.66}, "minus_measured": {"formation energy": 0.045, "cohesive energy": 0.11}, "volume_above_measured_percent": -3.2, "vCPU_hours": 0.61, "longest_run": "Our DFT code, r²SCAN+rVV10 single point (8 atoms, 896 k-points): 34 s on 4 vCPUs (Intel Xeon)"}, {"method": "r²SCAN-L", "program": "VASP 6.6.1", "notes": ["In our tests this functional took one or more elements, which it isn't run on, to energies that seem too low by over 0.1 eV per atom. A compound could do the same."], "values": {"formation energy": -0.285}, "minus_measured": {"formation energy": 0.045}, "volume_above_measured_percent": -0.6}], "hybrid functionals": [{"method": "B3LYP", "program": "our DFT code", "values": {"formation energy": -0.289}, "minus_measured": {"formation energy": 0.041}, "volume_above_measured_percent": 0.9, "vCPU_hours": 3.5, "longest_run": "Our DFT code, B3LYP relaxation (8 atoms, 128 k-points, 5 steps): 4.0 min on 16 vCPUs (Intel Xeon)"}, {"method": "HSE06", "program": "our DFT code", "values": {"formation energy": -0.221}, "minus_measured": {"formation energy": 0.109}, "volume_above_measured_percent": -3.1, "vCPU_hours": 2.6, "longest_run": "Our DFT code, HSE06 single point (8 atoms, 128 k-points, spin-polarised): 3.4 min on 16 vCPUs (Intel Xeon)", "notes_on_the_results": {"notes": ["Its formation energy is from bcc Nb (space group Im-3m) and fcc Ni (space group Fm-3m, antiferromagnetic in the lowest state that our search found in HSE06, unlike the real metal)."]}}, {"method": "HSE06+D3", "program": "our DFT code", "values": {"formation energy": -0.269}, "minus_measured": {"formation energy": 0.061}, "volume_above_measured_percent": -7.2, "vCPU_hours": 2.3, "longest_run": "Our DFT code, HSE06+D3 relaxation (8 atoms, 128 k-points, 5 steps): 2.7 min on 16 vCPUs (AMD EPYC)"}, {"method": "HSEsol", "program": "our DFT code", "values": {"formation energy": -0.27}, "minus_measured": {"formation energy": 0.06}, "volume_above_measured_percent": -5.7, "vCPU_hours": 2.2, "longest_run": "Our DFT code, HSEsol relaxation (8 atoms, 128 k-points, 5 steps): 2.8 min on 16 vCPUs (AMD EPYC)"}, {"method": "PBE0", "program": "our DFT code", "values": {"formation energy": -0.233}, "minus_measured": {"formation energy": 0.097}, "volume_above_measured_percent": -3.2, "vCPU_hours": 3.1, "longest_run": "Our DFT code, PBE0 single point (8 atoms, 128 k-points, spin-polarised): 3.4 min on 16 vCPUs (AMD EPYC)", "notes_on_the_results": {"notes": ["Its formation energy is from bcc Nb (space group Im-3m) and fcc Ni (space group Fm-3m, antiferromagnetic in the lowest state that our search found in PBE0, unlike the real metal)."]}}, {"method": "r²SCAN0", "program": "our DFT code", "values": {"formation energy": -0.083}, "minus_measured": {"formation energy": 0.247}, "volume_above_measured_percent": -4.8, "vCPU_hours": 7.0, "longest_run": "Our DFT code, r²SCAN0 single point (8 atoms, 128 k-points, spin-polarised): 9.9 min on 16 vCPUs (Intel Xeon)", "notes_on_the_results": {"notes": ["Its formation energy is from bcc Nb (space group Im-3m) and fcc Ni (space group Fm-3m, antiferromagnetic in the lowest state that our search found in r²SCAN0, unlike the real metal)."]}}, {"method": "r²SCANh", "program": "our DFT code", "values": {"formation energy": -0.258}, "minus_measured": {"formation energy": 0.072}, "volume_above_measured_percent": -3.4, "vCPU_hours": 6.8, "longest_run": "Our DFT code, r²SCANh single point (8 atoms, 128 k-points, spin-polarised): 14 min on 16 vCPUs (AMD EPYC)"}], "the RPA": [{"method": "RPA", "program": "VASP 6.6.1", "structure_from": "r²SCAN", "uncertainty_of_the_calculation": {"formation energy": 0.05, "cohesive energy": 0.46}, "notes": ["The RPA's orbitals, r²SCAN's and not PBEsol's, were chosen here partly because they matched measured energies and volumes slightly better, in tests that may have included this crystal."], "values": {"formation energy": -0.27, "cohesive energy": 5.2}, "minus_measured": {"formation energy": 0.06, "cohesive energy": -0.35}}]}, "without_a_value": [{"methods": ["PBE+U in our DFT code"], "why": "Our set-up doesn't run it: PBE+U's Hubbard U and elements' energies were fitted to oxides, and don't hold in an alloy."}, {"methods": ["SCAN in VASP"], "why": "Our set-up doesn't run it."}, {"methods": ["AFQMC on cohesion, on r²SCAN in our DFT code"], "why": "Our set-up doesn't run it: This set-up of AFQMC has no energy for a free atom of Ni."}, {"methods": ["diffusion Monte Carlo on cohesion, on r²SCAN in our DFT code"], "why": "Our set-up doesn't run it: As it's set up here, diffusion Monte Carlo takes only an insulator without moments, and this crystal isn't one."}]}